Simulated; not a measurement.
{"formula": "Y", "space_group": "P6_3/mmc", "property": "Sommerfeld coefficient", "units": {"Sommerfeld coefficient": "mJ/(mol K²)"}, "notes": ["A measured coefficient includes the enhancement of the electrons' mass by phonons and by spin fluctuations.", "The measured volume is a single paper's, mostly at room temperature, and other papers' can differ from it by 1 or 2%.", "A value from a ground state's bands leaves out spin–orbit coupling.", "The starting structure is a measured one from the Crystallography Open Database, with 2 atoms in the primitive cell.", "Each ground state has the lowest of a few collinear magnetic orders, which needn't be the real crystal's.", "A method without structure_from relaxed the crystal itself. Its time sums all of its runs on this crystal, with any search of magnetic orders. A method with structure_from starts from that ground state, whose runs its time leaves out, and so does one with relaxed_again_from, which then relaxes the crystal by its own method. Runs on elements and free atoms, which many crystals share, are mostly left out too. Machines differ, so like runs' times can differ severalfold. K-points are counted before symmetry."], "measured": [{"quantity": "Sommerfeld coefficient", "value": 8.2, "conditions": "below 4 K, by heat capacity, on metal refined by electrotransport", "source": "Wells et al., Journal of Physics F: Metal Physics, 1976"}], "calculated": {"the local density approximation": [{"method": "LDA's bands alone, averaged over about 0.1 eV", "program": "our DFT code", "values": {"Sommerfeld coefficient": 4.45}, "minus_measured": {"Sommerfeld coefficient": -3.75}, "volume_above_measured_percent": -9.3, "magnetic_order": "none", "vCPU_hours": 0.063, "longest_run": "Our DFT code, LDA single point (4 atoms, 576 k-points, spin-polarised, light settings): 13 s on 4 vCPUs (AMD EPYC)"}], "GGAs": [{"method": "BLYP's bands alone, averaged over about 0.1 eV", "program": "our DFT code", "values": {"Sommerfeld coefficient": 4.76}, "minus_measured": {"Sommerfeld coefficient": -3.44}, "volume_above_measured_percent": 2.2, "magnetic_order": "none", "vCPU_hours": 0.064, "longest_run": "Our DFT code, BLYP relaxation (2 atoms, 1,764 k-points, 4 steps): 13 s on 4 vCPUs (Intel Xeon)"}, {"method": "PBE's bands alone, averaged over about 0.1 eV", "program": "our DFT code", "values": {"Sommerfeld coefficient": 4.55}, "minus_measured": {"Sommerfeld coefficient": -3.65}, "volume_above_measured_percent": -0.4, "magnetic_order": "none", "vCPU_hours": 0.088, "longest_run": "Our DFT code, PBE single point (4 atoms, 576 k-points, spin-polarised, light settings): 29 s on 4 vCPUs (Intel Xeon)"}, {"method": "PBEsol's bands alone, averaged over about 0.1 eV", "program": "our DFT code", "values": {"Sommerfeld coefficient": 4.44}, "minus_measured": {"Sommerfeld coefficient": -3.76}, "volume_above_measured_percent": -5.1, "magnetic_order": "none", "vCPU_hours": 0.084, "longest_run": "Our DFT code, PBEsol single point (4 atoms, 576 k-points, spin-polarised, light settings): 27 s on 4 vCPUs (Intel Xeon)"}, {"method": "revPBE's bands alone, averaged over about 0.1 eV", "program": "our DFT code", "values": {"Sommerfeld coefficient": 4.67}, "minus_measured": {"Sommerfeld coefficient": -3.53}, "volume_above_measured_percent": 2.3, "magnetic_order": "none", "vCPU_hours": 0.072, "longest_run": "Our DFT code, revPBE single point (4 atoms, 576 k-points, spin-polarised, light settings): 19 s on 4 vCPUs (AMD EPYC)"}, {"method": "RPBE's bands alone, averaged over about 0.1 eV", "program": "our DFT code", "values": {"Sommerfeld coefficient": 4.73}, "minus_measured": {"Sommerfeld coefficient": -3.47}, "volume_above_measured_percent": 3.4, "magnetic_order": "none", "vCPU_hours": 0.17, "longest_run": "Our DFT code, RPBE single point (4 atoms, 576 k-points, spin-polarised, light settings): 34 s on 4 vCPUs (Intel Xeon)"}], "GGAs with dispersion forces": [{"method": "BEEF-vdW's bands alone, averaged over about 0.1 eV", "program": "VASP 6.6.1", "values": {"Sommerfeld coefficient": 4.58}, "minus_measured": {"Sommerfeld coefficient": -3.62}, "volume_above_measured_percent": -0.6, "magnetic_order": "none"}, {"method": "optB86b-vdW's bands alone, averaged over about 0.1 eV", "program": "VASP 6.6.1", "values": {"Sommerfeld coefficient": 4.5}, "minus_measured": {"Sommerfeld coefficient": -3.7}, "volume_above_measured_percent": -3.8, "magnetic_order": "none"}, {"method": "PBE+D3's bands alone, averaged over about 0.1 eV", "program": "our DFT code", "values": {"Sommerfeld coefficient": 4.44}, "minus_measured": {"Sommerfeld coefficient": -3.76}, "volume_above_measured_percent": -4.5, "magnetic_order": "none", "vCPU_hours": 0.06, "longest_run": "Our DFT code, PBE+D3 single point (4 atoms, 576 k-points, spin-polarised, light settings): 13 s on 4 vCPUs (AMD EPYC)"}, {"method": "rev-vdW-DF2's bands alone, averaged over about 0.1 eV", "program": "VASP 6.6.1", "values": {"Sommerfeld coefficient": 4.52}, "minus_measured": {"Sommerfeld coefficient": -3.68}, "volume_above_measured_percent": -3.5, "magnetic_order": "none"}, {"method": "revPBE+D3's bands alone, averaged over about 0.1 eV", "program": "our DFT code", "values": {"Sommerfeld coefficient": 4.41}, "minus_measured": {"Sommerfeld coefficient": -3.79}, "volume_above_measured_percent": -5.1, "magnetic_order": "none", "vCPU_hours": 0.12, "longest_run": "Our DFT code, revPBE+D3 single point (4 atoms, 576 k-points, spin-polarised, light settings): 37 s on 4 vCPUs (Intel Xeon)"}, {"method": "rVV10's bands alone, averaged over about 0.1 eV", "program": "VASP 6.6.1", "values": {"Sommerfeld coefficient": 4.59}, "minus_measured": {"Sommerfeld coefficient": -3.61}, "volume_above_measured_percent": -1.0, "magnetic_order": "none"}, {"method": "vdW-DF-cx's bands alone, averaged over about 0.1 eV", "program": "VASP 6.6.1", "values": {"Sommerfeld coefficient": 4.42}, "minus_measured": {"Sommerfeld coefficient": -3.78}, "volume_above_measured_percent": -4.5, "magnetic_order": "none"}, {"method": "vdW-DF2's bands alone, averaged over about 0.1 eV", "program": "VASP 6.6.1", "values": {"Sommerfeld coefficient": 5.03}, "minus_measured": {"Sommerfeld coefficient": -3.17}, "volume_above_measured_percent": 1.9, "magnetic_order": "none"}, {"method": "vdW-DF3-opt2's bands alone, averaged over about 0.1 eV", "program": "VASP 6.6.1", "values": {"Sommerfeld coefficient": 4.52}, "minus_measured": {"Sommerfeld coefficient": -3.68}, "volume_above_measured_percent": -4.1, "magnetic_order": "none"}], "meta-GGAs": [{"method": "LAK's bands alone, averaged over about 0.1 eV", "program": "VASP 6.6.1", "qualified_as": {"Sommerfeld coefficient": "in its own ferromagnetic order"}, "values": {"Sommerfeld coefficient": 1.8}, "minus_measured": {"Sommerfeld coefficient": -6.4}, "volume_above_measured_percent": 6.7, "magnetic_order": "ferromagnetic, undecided"}, {"method": "MS2's bands alone, averaged over about 0.1 eV", "program": "VASP 6.6.1", "qualified_as": {"Sommerfeld coefficient": "in its own ferromagnetic order"}, "values": {"Sommerfeld coefficient": 2.46}, "minus_measured": {"Sommerfeld coefficient": -5.74}, "volume_above_measured_percent": 0.9, "magnetic_order": "ferromagnetic"}, {"method": "revTPSS's bands alone, averaged over about 0.1 eV", "program": "VASP 6.6.1", "values": {"Sommerfeld coefficient": 4.45}, "minus_measured": {"Sommerfeld coefficient": -3.75}, "volume_above_measured_percent": -2.2, "magnetic_order": "none"}, {"method": "r²SCAN's bands alone, averaged over about 0.1 eV", "program": "our DFT code", "qualified_as": {"Sommerfeld coefficient": "in its own ferromagnetic order"}, "values": {"Sommerfeld coefficient": 2.02}, "minus_measured": {"Sommerfeld coefficient": -6.18}, "volume_above_measured_percent": 2.2, "magnetic_order": "ferromagnetic", "vCPU_hours": 0.7, "longest_run": "Our DFT code, r²SCAN single point (4 atoms, 504 k-points, spin-polarised, light settings): 84 s on 4 vCPUs (Intel Xeon)"}, {"method": "r²SCAN's bands alone, averaged over about 0.1 eV", "program": "VASP 6.6.1", "qualified_as": {"Sommerfeld coefficient": "in its own ferromagnetic order"}, "values": {"Sommerfeld coefficient": 2.04}, "minus_measured": {"Sommerfeld coefficient": -6.16}, "volume_above_measured_percent": 2.4, "magnetic_order": "ferromagnetic"}, {"method": "r²SCAN+D3's bands alone, averaged over about 0.1 eV", "program": "our DFT code", "qualified_as": {"Sommerfeld coefficient": "in its own ferromagnetic order"}, "values": {"Sommerfeld coefficient": 2.02}, "minus_measured": {"Sommerfeld coefficient": -6.18}, "volume_above_measured_percent": 0.3, "magnetic_order": "ferromagnetic", "vCPU_hours": 1.1, "longest_run": "Our DFT code, r²SCAN+D3 single point (4 atoms, 576 k-points, spin-polarised, light settings): 1.9 min on 4 vCPUs (AMD EPYC)"}, {"method": "r²SCAN+D4's bands alone, averaged over about 0.1 eV", "program": "our DFT code", "qualified_as": {"Sommerfeld coefficient": "in its own ferromagnetic order"}, "values": {"Sommerfeld coefficient": 2.02}, "minus_measured": {"Sommerfeld coefficient": -6.18}, "volume_above_measured_percent": 1.4, "magnetic_order": "ferromagnetic", "vCPU_hours": 0.78, "longest_run": "Our DFT code, r²SCAN+D4 single point (4 atoms, 576 k-points, spin-polarised, light settings): 66 s on 16 vCPUs (AMD EPYC)"}, {"method": "r²SCAN+rVV10's bands alone, averaged over about 0.1 eV", "program": "our DFT code", "qualified_as": {"Sommerfeld coefficient": "in its own ferromagnetic order"}, "values": {"Sommerfeld coefficient": 2.02}, "minus_measured": {"Sommerfeld coefficient": -6.18}, "volume_above_measured_percent": 0.9, "magnetic_order": "ferromagnetic", "vCPU_hours": 1.0, "longest_run": "Our DFT code, r²SCAN+rVV10 single point (8 atoms, 288 k-points, spin-polarised, light settings): 82 s on 16 vCPUs (AMD EPYC)"}, {"method": "SCAN's bands alone, averaged over about 0.1 eV", "program": "VASP 6.6.1", "qualified_as": {"Sommerfeld coefficient": "in its own ferromagnetic order"}, "values": {"Sommerfeld coefficient": 2.15}, "minus_measured": {"Sommerfeld coefficient": -6.05}, "volume_above_measured_percent": 1.9, "magnetic_order": "ferromagnetic"}]}, "without_a_value": [{"methods": ["AM05 in VASP"], "why": "Our set-up doesn't run it."}, {"methods": ["optB88-vdW in VASP"], "why": "Our set-up doesn't run it."}, {"methods": ["OFR2 in VASP"], "why": "Our set-up doesn't run it."}]}